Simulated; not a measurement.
{"formula": "UO2", "space_group": "Fm-3m", "property": "cell", "units": {"volume": "Å³ per atom", "a": "Å"}, "notes": ["The measured volume is a single paper's, mostly at room temperature, and other papers' can differ from it by 1 or 2%.", "A calculated cell leaves out zero-point and thermal expansion, unless its method names them.", "The starting structure is a measured one from the Crystallography Open Database, with 3 atoms in the primitive cell.", "Each ground state has the lowest of a few collinear magnetic orders, which needn't be the real crystal's.", "A method without structure_from relaxed the crystal itself. Its time sums all of its runs on this crystal, with any search of magnetic orders. A method with structure_from starts from that ground state, whose runs its time leaves out, and so does one with relaxed_again_from, which then relaxes the crystal by its own method. Runs on elements and free atoms, which many crystals share, are mostly left out too. Machines differ, so like runs' times can differ severalfold. K-points are counted before symmetry."], "notes_on_several_methods": [{"methods": ["LDA", "AM05", "BLYP", "PBE", "PBEsol", "revPBE", "RPBE", "BEEF-vdW", "optB86b-vdW", "optB88-vdW", "PBE+D3", "rev-vdW-DF2", "revPBE+D3", "rVV10", "vdW-DF-cx", "vdW-DF2", "vdW-DF3-opt2", "revTPSS", "SCAN"], "note": "The ground state's runs didn't search the filling of the open d or f shell, so a state of lower energy, perhaps with a gap, may have been missed."}], "measured": [{"quantity": "volume", "value": 13.62, "conditions": "at an unlisted temperature", "source": "Wyckoff, Crystal Structures, volume 1, 1963; COD 9009049"}, {"quantity": "a", "value": 5.468, "conditions": "at an unlisted temperature", "source": "Wyckoff, Crystal Structures, volume 1, 1963; COD 9009049"}], "calculated": {"learned potentials": [{"method": "MACE-MPA-0 (a learned potential that was trained on PBE), at its own relaxed structure and not DFT's", "program": "UPET 0.3.1; MACE 0.3.16; ASE 3.30", "calculation": "a look by learned potentials", "values": {"volume": 13.19}, "minus_measured": {"volume": -0.43}, "vCPU_hours": 0.56, "longest_run": "The learned potentials MACE-MPA-0, PET-OMat and PET-OMATPES, relaxation in each (48 atoms): 60 s on 4 vCPUs (AMD EPYC)", "time_is_shared_with": ["PET-OMATPES", "PET-OMat"]}, {"method": "PET-OMat (a learned potential that was trained on PBE), at its own relaxed structure and not DFT's", "program": "UPET 0.3.1; MACE 0.3.16; ASE 3.30", "calculation": "a look by learned potentials", "values": {"volume": 13.27}, "minus_measured": {"volume": -0.35}, "vCPU_hours": 0.56, "longest_run": "The learned potentials MACE-MPA-0, PET-OMat and PET-OMATPES, relaxation in each (48 atoms): 60 s on 4 vCPUs (AMD EPYC)", "time_is_shared_with": ["PET-OMATPES", "MACE-MPA-0"]}, {"method": "PET-OMATPES (a learned potential that was trained on r²SCAN), at its own relaxed structure and not DFT's", "program": "UPET 0.3.1; MACE 0.3.16; ASE 3.30", "calculation": "a look by learned potentials", "values": {"volume": 13.49}, "minus_measured": {"volume": -0.13}, "vCPU_hours": 0.56, "longest_run": "The learned potentials MACE-MPA-0, PET-OMat and PET-OMATPES, relaxation in each (48 atoms): 60 s on 4 vCPUs (AMD EPYC)", "time_is_shared_with": ["PET-OMat", "MACE-MPA-0"]}], "the local density approximation": [{"method": "LDA", "program": "our DFT code", "values": {"volume": 12.53, "a": 5.318}, "minus_measured": {"volume": -1.09, "a": -0.15}, "volume_above_measured_percent": -8.0, "magnetic_order": "ferromagnetic", "vCPU_hours": 0.31, "longest_run": "Our DFT code, LDA relaxation (3 atoms, 20×20×20 k-mesh, spin-polarised, 4 steps): 23 s on 4 vCPUs (AMD EPYC)"}], "GGAs": [{"method": "AM05", "program": "VASP 6.6.1", "values": {"volume": 12.77, "a": 5.351}, "minus_measured": {"volume": -0.85, "a": -0.117}, "volume_above_measured_percent": -6.3, "magnetic_order": "ferromagnetic"}, {"method": "BLYP", "program": "our DFT code", "values": {"volume": 13.87, "a": 5.5}, "minus_measured": {"volume": 0.25, "a": 0.032}, "volume_above_measured_percent": 1.8, "magnetic_order": "ferromagnetic", "vCPU_hours": 0.33, "longest_run": "Our DFT code, BLYP relaxation (3 atoms, 6,912 k-points, spin-polarised, 2 steps): 19 s on 4 vCPUs (AMD EPYC)"}, {"method": "PBE", "program": "VASP 6.6.1", "values": {"volume": 13.26, "a": 5.419}, "minus_measured": {"volume": -0.36, "a": -0.049}, "volume_above_measured_percent": -2.7, "magnetic_order": "ferromagnetic"}, {"method": "PBE", "program": "our DFT code", "values": {"volume": 13.29, "a": 5.423}, "minus_measured": {"volume": -0.33, "a": -0.045}, "volume_above_measured_percent": -2.5, "magnetic_order": "ferromagnetic", "vCPU_hours": 0.29, "longest_run": "Our DFT code, PBE relaxation (12 atoms, 256 k-points, spin-polarised, 6 steps): 18 s on 16 vCPUs (Intel Xeon)"}, {"method": "PBEsol", "program": "our DFT code", "values": {"volume": 12.8, "a": 5.355}, "minus_measured": {"volume": -0.82, "a": -0.113}, "volume_above_measured_percent": -6.1, "magnetic_order": "ferromagnetic", "vCPU_hours": 0.22, "longest_run": "Our DFT code, PBEsol single point (12 atoms, 675 k-points, spin-polarised): 25 s on 4 vCPUs (AMD EPYC)"}, {"method": "PBEsol", "program": "VASP 6.6.1", "values": {"volume": 12.77, "a": 5.352}, "minus_measured": {"volume": -0.85, "a": -0.116}, "volume_above_measured_percent": -6.3, "magnetic_order": "ferromagnetic"}, {"method": "revPBE", "program": "our DFT code", "values": {"volume": 13.49, "a": 5.45}, "minus_measured": {"volume": -0.13, "a": -0.018}, "volume_above_measured_percent": -1.0, "magnetic_order": "ferromagnetic", "vCPU_hours": 0.34, "longest_run": "Our DFT code, revPBE relaxation (12 atoms, 256 k-points, spin-polarised, 6 steps): 22 s on 16 vCPUs (Intel Xeon)"}, {"method": "RPBE", "program": "our DFT code", "values": {"volume": 13.57, "a": 5.461}, "minus_measured": {"volume": -0.05, "a": -0.007}, "volume_above_measured_percent": -0.4, "magnetic_order": "ferromagnetic", "vCPU_hours": 0.35, "longest_run": "Our DFT code, RPBE single point (6 atoms, 216 k-points, spin-polarised, light settings): 21 s on 4 vCPUs (AMD EPYC)"}], "GGAs with dispersion forces": [{"method": "BEEF-vdW", "program": "VASP 6.6.1", "values": {"volume": 13.54, "a": 5.457}, "minus_measured": {"volume": -0.08, "a": -0.011}, "volume_above_measured_percent": -0.6, "magnetic_order": "ferromagnetic"}, {"method": "optB86b-vdW", "program": "VASP 6.6.1", "values": {"volume": 13.08, "a": 5.394}, "minus_measured": {"volume": -0.54, "a": -0.074}, "volume_above_measured_percent": -4.0, "magnetic_order": "ferromagnetic"}, {"method": "optB88-vdW", "program": "VASP 6.6.1", "values": {"volume": 13.28, "a": 5.422}, "minus_measured": {"volume": -0.34, "a": -0.046}, "volume_above_measured_percent": -2.5, "magnetic_order": "ferromagnetic"}, {"method": "PBE+D3", "program": "our DFT code", "values": {"volume": 13.06, "a": 5.392}, "minus_measured": {"volume": -0.56, "a": -0.076}, "volume_above_measured_percent": -4.1, "magnetic_order": "ferromagnetic", "vCPU_hours": 0.27, "longest_run": "Our DFT code, PBE+D3 single point (12 atoms, 675 k-points, spin-polarised): 26 s on 4 vCPUs (AMD EPYC)"}, {"method": "rev-vdW-DF2", "program": "VASP 6.6.1", "values": {"volume": 13.1, "a": 5.397}, "minus_measured": {"volume": -0.52, "a": -0.071}, "volume_above_measured_percent": -3.8, "magnetic_order": "ferromagnetic"}, {"method": "revPBE+D3", "program": "our DFT code", "values": {"volume": 13.05, "a": 5.39}, "minus_measured": {"volume": -0.57, "a": -0.078}, "volume_above_measured_percent": -4.2, "magnetic_order": "ferromagnetic", "vCPU_hours": 0.27, "longest_run": "Our DFT code, revPBE+D3 single point (12 atoms, 675 k-points, spin-polarised): 54 s on 4 vCPUs (AMD EPYC)"}, {"method": "rVV10", "program": "VASP 6.6.1", "values": {"volume": 13.74, "a": 5.484}, "minus_measured": {"volume": 0.12, "a": 0.016}, "volume_above_measured_percent": 0.9, "magnetic_order": "antiferromagnetic, undecided"}, {"method": "vdW-DF-cx", "program": "VASP 6.6.1", "values": {"volume": 12.92, "a": 5.372}, "minus_measured": {"volume": -0.7, "a": -0.096}, "volume_above_measured_percent": -5.2, "magnetic_order": "ferromagnetic"}, {"method": "vdW-DF2", "program": "VASP 6.6.1", "values": {"volume": 14.53, "a": 5.587}, "minus_measured": {"volume": 0.91, "a": 0.119}, "volume_above_measured_percent": 6.7, "magnetic_order": "antiferromagnetic"}, {"method": "vdW-DF3-opt2", "program": "VASP 6.6.1", "values": {"volume": 13.05, "a": 5.391}, "minus_measured": {"volume": -0.57, "a": -0.077}, "volume_above_measured_percent": -4.2, "magnetic_order": "ferromagnetic"}], "meta-GGAs": [{"method": "MS2", "program": "VASP 6.6.1", "values": {"volume": 13.27, "a": 5.42}, "minus_measured": {"volume": -0.35, "a": -0.048}, "volume_above_measured_percent": -2.6, "magnetic_order": "antiferromagnetic, undecided", "notes_on_the_results": {"notes": ["The least direct gap is 0.71 eV. That is in the zone of the magnetic cell, which is twice as large as the crystal's primitive cell and folds its bands. But MS2 puts the filled 5f levels of uranium too high and the empty ones too low, so the real gap may be much wider."]}}, {"method": "revTPSS", "program": "VASP 6.6.1", "values": {"volume": 13.0, "a": 5.383}, "minus_measured": {"volume": -0.62, "a": -0.085}, "volume_above_measured_percent": -4.6, "magnetic_order": "ferromagnetic"}, {"method": "r²SCAN", "program": "our DFT code", "values": {"volume": 13.63, "a": 5.469}, "minus_measured": {"volume": 0.01, "a": 0.001}, "volume_above_measured_percent": 0.1, "magnetic_order": "antiferromagnetic", "vCPU_hours": 3.2, "longest_run": "Our DFT code, r²SCAN relaxation (6 atoms, 256 k-points, spin-polarised, 11 steps): 4.8 min on 16 vCPUs (AMD EPYC)", "notes_on_the_results": {"notes": ["The least direct gap is 0.46 eV. That is in the zone of the magnetic cell, which is twice as large as the crystal's primitive cell and folds its bands. But r²SCAN puts the filled 5f levels of uranium too high and the empty ones too low, so the real gap may be much wider, as it was by 1.5 to 2 eV in our tests of three dioxides."]}}, {"method": "r²SCAN+D3", "program": "our DFT code", "values": {"volume": 13.53, "a": 5.455}, "minus_measured": {"volume": -0.09, "a": -0.013}, "volume_above_measured_percent": -0.7, "magnetic_order": "antiferromagnetic", "vCPU_hours": 2.9, "longest_run": "Our DFT code, r²SCAN+D3 relaxation (6 atoms, 256 k-points, spin-polarised, 11 steps): 3.1 min on 16 vCPUs (Intel Xeon)", "notes_on_the_results": {"notes": ["The least direct gap is 0.45 eV. That is in the zone of the magnetic cell, which is twice as large as the crystal's primitive cell and folds its bands. But r²SCAN puts the filled 5f levels of uranium too high and the empty ones too low, so the real gap may be much wider, as it was by 1.5 to 2 eV in our tests of three dioxides."]}}, {"method": "r²SCAN+D4", "program": "our DFT code", "values": {"volume": 13.55, "a": 5.457}, "minus_measured": {"volume": -0.07, "a": -0.011}, "volume_above_measured_percent": -0.6, "magnetic_order": "antiferromagnetic", "vCPU_hours": 2.8, "longest_run": "Our DFT code, r²SCAN+D4 relaxation (6 atoms, 256 k-points, spin-polarised, 11 steps): 2.9 min on 16 vCPUs (Intel Xeon)", "notes_on_the_results": {"notes": ["The least direct gap is 0.45 eV. That is in the zone of the magnetic cell, which is twice as large as the crystal's primitive cell and folds its bands. But r²SCAN puts the filled 5f levels of uranium too high and the empty ones too low, so the real gap may be much wider, as it was by 1.5 to 2 eV in our tests of three dioxides."]}}, {"method": "r²SCAN+rVV10", "program": "our DFT code", "values": {"volume": 13.5, "a": 5.451}, "minus_measured": {"volume": -0.12, "a": -0.017}, "volume_above_measured_percent": -0.9, "magnetic_order": "antiferromagnetic", "vCPU_hours": 5.6, "longest_run": "Our DFT code, r²SCAN+rVV10 relaxation (12 atoms, 120 k-points, spin-polarised, 10 steps): 3.1 min on 16 vCPUs (AMD EPYC)", "notes_on_the_results": {"notes": ["The least direct gap is 0.44 eV. That is in the zone of the magnetic cell, which is twice as large as the crystal's primitive cell and folds its bands. But r²SCAN puts the filled 5f levels of uranium too high and the empty ones too low, so the real gap may be much wider, as it was by 1.5 to 2 eV in our tests of three dioxides."]}}], "functionals with a Hubbard U": [{"method": "r²SCAN+U", "program": "our DFT code", "values": {"volume": 13.76, "a": 5.486}, "minus_measured": {"volume": 0.14, "a": 0.018}, "volume_above_measured_percent": 1.0, "magnetic_order": "antiferromagnetic", "vCPU_hours": 1.1, "longest_run": "Our DFT code, r²SCAN+U relaxation (3 atoms, 8×8×8 k-mesh, spin-polarised, 11 steps): 84 s on 4 vCPUs (AMD EPYC)"}, {"method": "r²SCAN+U, at 300 K with vibrations", "program": "Our DFT code; the learned potential PET-OMat", "structure_from": "r²SCAN+U", "calculation": "quasi-harmonic phonons", "magnetic_order_of_its_ground_state": "antiferromagnetic", "notes": ["Learned potentials only chose its wavevectors and screened its stability."], "values": {"volume": 13.9}, "details": {"volume": "and 13.76 without them"}, "minus_measured": {"volume": 0.28}, "vCPU_hours": 9.6, "longest_run": "Our DFT code, r²SCAN+U single point (12 atoms, 128 k-points, spin-polarised): 4.0 min on 16 vCPUs (AMD EPYC)"}], "hybrid functionals": [{"method": "B3LYP", "program": "our DFT code", "values": {"volume": 14.04, "a": 5.523}, "minus_measured": {"volume": 0.42, "a": 0.055}, "volume_above_measured_percent": 3.0, "magnetic_order": "antiferromagnetic", "vCPU_hours": 9.9, "longest_run": "Our DFT code, B3LYP relaxation (6 atoms, 108 k-points, spin-polarised, 7 steps): 9.6 min on 16 vCPUs (Intel Xeon)"}, {"method": "HSE06", "program": "our DFT code", "values": {"volume": 13.55, "a": 5.458}, "minus_measured": {"volume": -0.07, "a": -0.01}, "volume_above_measured_percent": -0.5, "magnetic_order": "antiferromagnetic", "vCPU_hours": 8.1, "longest_run": "Our DFT code, HSE06 relaxation (6 atoms, 108 k-points, spin-polarised, 6 steps): 7.5 min on 16 vCPUs (Intel Xeon)"}, {"method": "HSE06+D3", "program": "our DFT code", "values": {"volume": 13.26, "a": 5.419}, "minus_measured": {"volume": -0.36, "a": -0.049}, "volume_above_measured_percent": -2.7, "magnetic_order": "antiferromagnetic", "vCPU_hours": 12, "longest_run": "Our DFT code, HSE06+D3 relaxation (6 atoms, 108 k-points, spin-polarised, 7 steps): 15 min on 16 vCPUs (AMD EPYC)"}, {"method": "HSEsol", "program": "our DFT code", "values": {"volume": 13.25, "a": 5.418}, "minus_measured": {"volume": -0.37, "a": -0.05}, "volume_above_measured_percent": -2.7, "magnetic_order": "antiferromagnetic", "vCPU_hours": 8.7, "longest_run": "Our DFT code, HSEsol relaxation (6 atoms, 108 k-points, spin-polarised, 7 steps): 9.7 min on 16 vCPUs (AMD EPYC)"}, {"method": "PBE0", "program": "our DFT code", "values": {"volume": 13.58, "a": 5.462}, "minus_measured": {"volume": -0.04, "a": -0.006}, "volume_above_measured_percent": -0.4, "magnetic_order": "antiferromagnetic", "vCPU_hours": 9.7, "longest_run": "Our DFT code, PBE0 relaxation (6 atoms, 108 k-points, spin-polarised, 7 steps): 6.6 min on 16 vCPUs (AMD EPYC)"}, {"method": "r²SCAN0", "program": "our DFT code", "values": {"volume": 13.57, "a": 5.46}, "minus_measured": {"volume": -0.05, "a": -0.008}, "volume_above_measured_percent": -0.4, "magnetic_order": "antiferromagnetic", "vCPU_hours": 8.6, "longest_run": "Our DFT code, r²SCAN0 relaxation (6 atoms, 108 k-points, spin-polarised, 7 steps): 7.2 min on 16 vCPUs (AMD EPYC)"}, {"method": "r²SCANh", "program": "our DFT code", "values": {"volume": 13.63, "a": 5.469}, "minus_measured": {"volume": 0.01, "a": 0.001}, "volume_above_measured_percent": 0.1, "magnetic_order": "antiferromagnetic", "vCPU_hours": 7.1, "longest_run": "Our DFT code, r²SCAN relaxation (6 atoms, 256 k-points, spin-polarised, 11 steps): 4.8 min on 16 vCPUs (AMD EPYC)"}]}, "without_a_value": [{"methods": ["LAK in VASP"], "why": "It gave no result. The structure did not settle into a minimum."}, {"methods": ["r²SCAN-L in VASP"], "why": "Our set-up doesn't run it."}, {"methods": ["OFR2 in VASP"], "why": "Our set-up doesn't run it."}, {"methods": ["r²SCAN in ABINIT"], "why": "Our set-up doesn't run it."}, {"methods": ["AFQMC on the volume"], "why": "Our set-up doesn't run it: As it's set up here, AFQMC walks closed shells at one k-point, so it takes only an insulator without moments, and this crystal isn't one."}], "notes_on_the_results": {"notes": ["The ground states with a U are in r²SCAN+U (U = 1 eV on uranium)."]}}